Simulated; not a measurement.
{"formula": "Hf5Sn3", "space_group": "P6_3/mcm", "property": "cell", "units": {"volume": "Å³ per atom", "a": "Å", "c": "Å"}, "notes": ["The measured volume is a single paper's, mostly at room temperature, and other papers' can differ from it by 1 or 2%.", "A calculated cell leaves out zero-point and thermal expansion, unless its method names them.", "The starting structure is a measured one from the Crystallography Open Database, with 16 atoms in the primitive cell.", "A method without structure_from relaxed the crystal itself. Its time sums all of its runs on this crystal, with any search of magnetic orders. A method with structure_from starts from that ground state, whose runs its time leaves out, and so does one with relaxed_again_from, which then relaxes the crystal by its own method. Runs on elements and free atoms, which many crystals share, are mostly left out too. Machines differ, so like runs' times can differ severalfold. K-points are counted before symmetry."], "measured": [{"quantity": "volume", "value": 21.79, "conditions": "at an unlisted temperature", "source": "Monatshefte für Chemie 91, 1174, 1960; COD 1523285"}, {"quantity": "a", "value": 8.376, "conditions": "at an unlisted temperature", "source": "Monatshefte für Chemie 91, 1174, 1960; COD 1523285"}, {"quantity": "c", "value": 5.737, "conditions": "at an unlisted temperature", "source": "Monatshefte für Chemie 91, 1174, 1960; COD 1523285"}], "calculated": {"learned potentials": [{"method": "MACE-MPA-0 (a learned potential that was trained on PBE), at its own relaxed structure and not DFT's", "program": "UPET 0.3.1; MACE 0.3.16; ASE 3.30", "calculation": "a look by learned potentials", "values": {"volume": 22.16}, "minus_measured": {"volume": 0.37}, "vCPU_hours": 0.43, "longest_run": "The learned potentials MACE-MPA-0, PET-MAD, PET-OMat and PET-OMATPES, relaxation in each (33 atoms): 38 s on 4 vCPUs (Intel Xeon)", "time_is_shared_with": ["PET-MAD", "PET-OMATPES", "PET-OMat"]}, {"method": "PET-MAD (a learned potential that was trained on r²SCAN), at its own relaxed structure and not DFT's", "program": "UPET 0.3.1; MACE 0.3.16; ASE 3.30", "calculation": "a look by learned potentials", "values": {"volume": 21.79}, "minus_measured": {"volume": 0.0}, "vCPU_hours": 0.43, "longest_run": "The learned potentials MACE-MPA-0, PET-MAD, PET-OMat and PET-OMATPES, relaxation in each (33 atoms): 38 s on 4 vCPUs (Intel Xeon)", "time_is_shared_with": ["PET-OMATPES", "PET-OMat", "MACE-MPA-0"]}, {"method": "PET-OMat (a learned potential that was trained on PBE), at its own relaxed structure and not DFT's", "program": "UPET 0.3.1; MACE 0.3.16; ASE 3.30", "calculation": "a look by learned potentials", "values": {"volume": 22.09}, "minus_measured": {"volume": 0.3}, "vCPU_hours": 0.43, "longest_run": "The learned potentials MACE-MPA-0, PET-MAD, PET-OMat and PET-OMATPES, relaxation in each (33 atoms): 38 s on 4 vCPUs (Intel Xeon)", "time_is_shared_with": ["PET-MAD", "PET-OMATPES", "MACE-MPA-0"]}, {"method": "PET-OMATPES (a learned potential that was trained on r²SCAN), at its own relaxed structure and not DFT's", "program": "UPET 0.3.1; MACE 0.3.16; ASE 3.30", "calculation": "a look by learned potentials", "values": {"volume": 21.76}, "minus_measured": {"volume": -0.03}, "vCPU_hours": 0.43, "longest_run": "The learned potentials MACE-MPA-0, PET-MAD, PET-OMat and PET-OMATPES, relaxation in each (33 atoms): 38 s on 4 vCPUs (Intel Xeon)", "time_is_shared_with": ["PET-MAD", "PET-OMat", "MACE-MPA-0"]}], "the local density approximation": [{"method": "LDA", "program": "our DFT code", "values": {"volume": 20.74, "a": 8.272, "c": 5.599}, "minus_measured": {"volume": -1.05, "a": -0.104, "c": -0.138}, "volume_above_measured_percent": -4.8, "vCPU_hours": 0.2, "longest_run": "Our DFT code, LDA single point (16 atoms, 175 k-points, spin-polarised, light settings): 32 s on 4 vCPUs (Intel Xeon)"}], "GGAs": [{"method": "AM05", "program": "VASP 6.6.1", "values": {"volume": 21.25, "a": 8.338, "c": 5.648}, "minus_measured": {"volume": -0.54, "a": -0.038, "c": -0.089}, "volume_above_measured_percent": -2.5}, {"method": "BLYP", "program": "our DFT code", "values": {"volume": 23.03, "a": 8.558, "c": 5.808}, "minus_measured": {"volume": 1.24, "a": 0.182, "c": 0.071}, "volume_above_measured_percent": 5.7, "vCPU_hours": 0.61, "longest_run": "Our DFT code, BLYP single point (16 atoms, 96 k-points, spin-polarised, light settings): 40 s on 4 vCPUs (AMD EPYC)"}, {"method": "PBE", "program": "VASP 6.6.1", "values": {"volume": 22.11, "a": 8.445, "c": 5.727}, "minus_measured": {"volume": 0.32, "a": 0.069, "c": -0.01}, "volume_above_measured_percent": 1.5}, {"method": "PBE", "program": "our DFT code", "values": {"volume": 22.15, "a": 8.45, "c": 5.732}, "minus_measured": {"volume": 0.36, "a": 0.074, "c": -0.005}, "volume_above_measured_percent": 1.7, "vCPU_hours": 0.22, "longest_run": "Our DFT code, PBE single point (16 atoms, 36 k-points, spin-polarised): 22 s on 4 vCPUs (Intel Xeon)"}, {"method": "PBEsol", "program": "our DFT code", "values": {"volume": 21.33, "a": 8.347, "c": 5.656}, "minus_measured": {"volume": -0.46, "a": -0.029, "c": -0.081}, "volume_above_measured_percent": -2.1, "vCPU_hours": 0.25, "longest_run": "Our DFT code, PBEsol single point (16 atoms, 324 k-points): 37 s on 4 vCPUs (Intel Xeon)"}, {"method": "PBEsol", "program": "VASP 6.6.1", "values": {"volume": 21.3, "a": 8.344, "c": 5.652}, "minus_measured": {"volume": -0.49, "a": -0.032, "c": -0.085}, "volume_above_measured_percent": -2.2}, {"method": "revPBE", "program": "our DFT code", "values": {"volume": 22.52, "a": 8.494, "c": 5.765}, "minus_measured": {"volume": 0.73, "a": 0.118, "c": 0.028}, "volume_above_measured_percent": 3.3, "vCPU_hours": 0.25, "longest_run": "Our DFT code, revPBE single point (16 atoms, 324 k-points): 42 s on 4 vCPUs (Intel Xeon)"}, {"method": "RPBE", "program": "our DFT code", "values": {"volume": 22.66, "a": 8.511, "c": 5.778}, "minus_measured": {"volume": 0.87, "a": 0.135, "c": 0.041}, "volume_above_measured_percent": 4.0, "vCPU_hours": 0.84, "longest_run": "Our DFT code, RPBE single point (16 atoms, 96 k-points, spin-polarised, light settings): 80 s on 4 vCPUs (Intel Xeon)"}], "GGAs with dispersion forces": [{"method": "BEEF-vdW", "program": "VASP 6.6.1", "values": {"volume": 22.14, "a": 8.448, "c": 5.733}, "minus_measured": {"volume": 0.35, "a": 0.072, "c": -0.004}, "volume_above_measured_percent": 1.6}, {"method": "optB86b-vdW", "program": "VASP 6.6.1", "values": {"volume": 21.59, "a": 8.382, "c": 5.678}, "minus_measured": {"volume": -0.2, "a": 0.006, "c": -0.059}, "volume_above_measured_percent": -0.9}, {"method": "optB88-vdW", "program": "VASP 6.6.1", "values": {"volume": 21.89, "a": 8.417, "c": 5.709}, "minus_measured": {"volume": 0.1, "a": 0.041, "c": -0.028}, "volume_above_measured_percent": 0.5}, {"method": "PBE+D3", "program": "our DFT code", "values": {"volume": 21.48, "a": 8.368, "c": 5.667}, "minus_measured": {"volume": -0.31, "a": -0.008, "c": -0.07}, "volume_above_measured_percent": -1.4, "vCPU_hours": 0.28, "longest_run": "Our DFT code, PBE+D3 single point (16 atoms, 324 k-points): 42 s on 4 vCPUs (Intel Xeon)"}, {"method": "rev-vdW-DF2", "program": "VASP 6.6.1", "values": {"volume": 21.64, "a": 8.388, "c": 5.682}, "minus_measured": {"volume": -0.15, "a": 0.012, "c": -0.055}, "volume_above_measured_percent": -0.7}, {"method": "revPBE+D3", "program": "our DFT code", "values": {"volume": 21.3, "a": 8.347, "c": 5.648}, "minus_measured": {"volume": -0.49, "a": -0.029, "c": -0.089}, "volume_above_measured_percent": -2.2, "vCPU_hours": 0.33, "longest_run": "Our DFT code, revPBE+D3 single point with band energies (16 atoms, 175 k-points, bands at 78 k-points): 46 s on 16 vCPUs (AMD EPYC)"}, {"method": "rVV10", "program": "VASP 6.6.1", "values": {"volume": 22.37, "a": 8.479, "c": 5.75}, "minus_measured": {"volume": 0.58, "a": 0.103, "c": 0.013}, "volume_above_measured_percent": 2.7}, {"method": "vdW-DF-cx", "program": "VASP 6.6.1", "values": {"volume": 21.35, "a": 8.351, "c": 5.655}, "minus_measured": {"volume": -0.44, "a": -0.025, "c": -0.082}, "volume_above_measured_percent": -2.0}, {"method": "vdW-DF2", "program": "VASP 6.6.1", "values": {"volume": 23.41, "a": 8.604, "c": 5.843}, "minus_measured": {"volume": 1.62, "a": 0.228, "c": 0.106}, "volume_above_measured_percent": 7.5}, {"method": "vdW-DF3-opt2", "program": "VASP 6.6.1", "values": {"volume": 21.58, "a": 8.38, "c": 5.677}, "minus_measured": {"volume": -0.21, "a": 0.004, "c": -0.06}, "volume_above_measured_percent": -0.9}], "meta-GGAs": [{"method": "LAK", "program": "VASP 6.6.1", "values": {"volume": 22.64, "a": 8.506, "c": 5.782}, "minus_measured": {"volume": 0.85, "a": 0.13, "c": 0.045}, "volume_above_measured_percent": 3.9}, {"method": "MS2", "program": "VASP 6.6.1", "values": {"volume": 21.29, "a": 8.346, "c": 5.647}, "minus_measured": {"volume": -0.5, "a": -0.03, "c": -0.09}, "volume_above_measured_percent": -2.3}, {"method": "OFR2", "program": "VASP 6.6.1", "values": {"volume": 21.41, "a": 8.359, "c": 5.662}, "minus_measured": {"volume": -0.38, "a": -0.017, "c": -0.075}, "volume_above_measured_percent": -1.7}, {"method": "r²SCAN", "program": "our DFT code", "values": {"volume": 21.82, "a": 8.407, "c": 5.705}, "minus_measured": {"volume": 0.03, "a": 0.031, "c": -0.032}, "volume_above_measured_percent": 0.2, "vCPU_hours": 0.36, "longest_run": "Our DFT code, r²SCAN single point (16 atoms, 150 k-points, spin-polarised, light settings): 39 s on 4 vCPUs (Intel Xeon)"}, {"method": "r²SCAN", "program": "VASP 6.6.1", "values": {"volume": 21.77, "a": 8.399, "c": 5.701}, "minus_measured": {"volume": -0.02, "a": 0.023, "c": -0.036}, "volume_above_measured_percent": -0.1}, {"method": "r²SCAN", "program": "ABINIT 10.8.3", "values": {"volume": 21.83, "a": 8.407, "c": 5.705}, "minus_measured": {"volume": 0.04, "a": 0.031, "c": -0.032}, "volume_above_measured_percent": 0.2}, {"method": "r²SCAN+D3", "program": "our DFT code", "values": {"volume": 21.53, "a": 8.371, "c": 5.676}, "minus_measured": {"volume": -0.26, "a": -0.005, "c": -0.061}, "volume_above_measured_percent": -1.2, "vCPU_hours": 0.41, "longest_run": "Our DFT code, r²SCAN+D3 single point (16 atoms, 150 k-points, spin-polarised, light settings): 53 s on 4 vCPUs (Intel Xeon)"}, {"method": "r²SCAN+D4", "program": "our DFT code", "values": {"volume": 21.71, "a": 8.393, "c": 5.693}, "minus_measured": {"volume": -0.08, "a": 0.017, "c": -0.044}, "volume_above_measured_percent": -0.4, "vCPU_hours": 0.27, "longest_run": "Our DFT code, r²SCAN+D4 single point (16 atoms, 150 k-points, spin-polarised, light settings): 40 s on 4 vCPUs (Intel Xeon)"}, {"method": "r²SCAN+rVV10", "program": "our DFT code", "values": {"volume": 21.59, "a": 8.378, "c": 5.682}, "minus_measured": {"volume": -0.2, "a": 0.002, "c": -0.055}, "volume_above_measured_percent": -0.9, "vCPU_hours": 0.48, "longest_run": "Our DFT code, r²SCAN+rVV10 single point (16 atoms, 150 k-points, spin-polarised, light settings): 27 s on 16 vCPUs (AMD EPYC)"}], "hybrid functionals": [{"method": "B3LYP", "program": "our DFT code", "values": {"volume": 22.49, "a": 8.49, "c": 5.766}, "minus_measured": {"volume": 0.7, "a": 0.114, "c": 0.029}, "volume_above_measured_percent": 3.3, "vCPU_hours": 3.3, "longest_run": "Our DFT code, B3LYP relaxation (16 atoms, 45 k-points, 5 steps): 5.7 min on 32 vCPUs (AMD EPYC)"}, {"method": "HSE06", "program": "our DFT code", "values": {"volume": 21.86, "a": 8.411, "c": 5.709}, "minus_measured": {"volume": 0.07, "a": 0.035, "c": -0.028}, "volume_above_measured_percent": 0.3, "vCPU_hours": 2.0, "longest_run": "Our DFT code, HSE06 relaxation (16 atoms, 45 k-points, 4 steps): 2.8 min on 32 vCPUs (AMD EPYC)"}, {"method": "HSE06", "program": "VASP 6.6.1", "values": {"volume": 21.72, "a": 8.387, "c": 5.705}, "minus_measured": {"volume": -0.07, "a": 0.011, "c": -0.032}, "volume_above_measured_percent": -0.3}, {"method": "HSE06+D3", "program": "our DFT code", "values": {"volume": 20.92, "a": 8.295, "c": 5.617}, "minus_measured": {"volume": -0.87, "a": -0.081, "c": -0.12}, "volume_above_measured_percent": -4.0, "vCPU_hours": 5.8, "longest_run": "Our DFT code, HSE06+D3 relaxation (16 atoms, 45 k-points, 5 steps): 10 min on 32 vCPUs (Intel Xeon)"}, {"method": "HSEsol", "program": "our DFT code", "values": {"volume": 21.31, "a": 8.343, "c": 5.657}, "minus_measured": {"volume": -0.48, "a": -0.033, "c": -0.08}, "volume_above_measured_percent": -2.2, "vCPU_hours": 3.2, "longest_run": "Our DFT code, HSEsol relaxation (16 atoms, 45 k-points, 5 steps): 5.5 min on 32 vCPUs (Intel Xeon)"}, {"method": "PBE0", "program": "our DFT code", "values": {"volume": 21.83, "a": 8.409, "c": 5.705}, "minus_measured": {"volume": 0.04, "a": 0.033, "c": -0.032}, "volume_above_measured_percent": 0.2, "vCPU_hours": 2.4, "longest_run": "Our DFT code, PBE0 relaxation (16 atoms, 45 k-points, 4 steps): 3.9 min on 32 vCPUs (AMD EPYC)"}, {"method": "r²SCAN0", "program": "our DFT code", "values": {"volume": 21.7, "a": 8.391, "c": 5.694}, "minus_measured": {"volume": -0.09, "a": 0.015, "c": -0.043}, "volume_above_measured_percent": -0.4, "vCPU_hours": 2.9, "longest_run": "Our DFT code, r²SCAN0 relaxation (16 atoms, 45 k-points, 4 steps): 4.9 min on 32 vCPUs (AMD EPYC)"}, {"method": "r²SCANh", "program": "our DFT code", "values": {"volume": 21.76, "a": 8.401, "c": 5.696}, "minus_measured": {"volume": -0.03, "a": 0.025, "c": -0.041}, "volume_above_measured_percent": -0.1, "vCPU_hours": 1.9, "longest_run": "Our DFT code, r²SCANh relaxation (16 atoms, 45 k-points, 4 steps): 3.0 min on 32 vCPUs (AMD EPYC)"}]}, "without_a_value": [{"methods": ["SCAN in VASP"], "why": "It gave no result. The electrons did not reach self-consistency."}, {"methods": ["revTPSS in VASP"], "why": "Our set-up doesn't run it."}, {"methods": ["r²SCAN-L in VASP"], "why": "Our set-up doesn't run it."}]}